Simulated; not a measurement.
{"formula": "TmCd", "space_group": "Pm-3m", "property": "cell", "units": {"volume": "Å³ per atom", "a": "Å"}, "notes": ["The measured volume is a single paper's, mostly at room temperature, and other papers' can differ from it by 1 or 2%.", "A calculated cell leaves out zero-point and thermal expansion, unless its method names them.", "The starting structure is a measured one from the Crystallography Open Database, with 2 atoms in the primitive cell.", "Our PAW files hold the 4f electrons of Tm in the core, as those of a trivalent ion, so its 4f moments and levels are left out unless a method treats that shell by name.", "A method without structure_from relaxed the crystal itself. Its time sums all of its runs on this crystal, with any search of magnetic orders. A method with structure_from starts from that ground state, whose runs its time leaves out, and so does one with relaxed_again_from, which then relaxes the crystal by its own method. Runs on elements and free atoms, which many crystals share, are mostly left out too. Machines differ, so like runs' times can differ severalfold. K-points are counted before symmetry."], "measured": [{"quantity": "volume", "value": 24.21, "conditions": "at an unlisted temperature", "source": "Dopovidi Akademii Nauk Ukrains'koi RSR, page 1025, 1966; COD 1524774"}, {"quantity": "a", "value": 3.645, "conditions": "at an unlisted temperature", "source": "Dopovidi Akademii Nauk Ukrains'koi RSR, page 1025, 1966; COD 1524774"}], "calculated": {"the local density approximation": [{"method": "LDA", "program": "our DFT code", "values": {"volume": 22.94, "a": 3.58}, "minus_measured": {"volume": -1.27, "a": -0.065}, "volume_above_measured_percent": -5.3, "vCPU_hours": 0.087, "longest_run": "Our DFT code, LDA relaxation (2 atoms, 2,048 k-points, 7 steps): 12 s on 4 vCPUs (Intel Xeon)"}], "GGAs": [{"method": "AM05", "program": "VASP 6.6.1", "values": {"volume": 24.1, "a": 3.639}, "minus_measured": {"volume": -0.11, "a": -0.006}, "volume_above_measured_percent": -0.5}, {"method": "BLYP", "program": "our DFT code", "values": {"volume": 26.33, "a": 3.748}, "minus_measured": {"volume": 2.12, "a": 0.103}, "volume_above_measured_percent": 8.7, "vCPU_hours": 0.068, "longest_run": "Our DFT code, BLYP relaxation (2 atoms, 2,048 k-points, 7 steps): 14 s on 4 vCPUs (Intel Xeon)"}, {"method": "PBE", "program": "our DFT code", "values": {"volume": 25.26, "a": 3.697}, "minus_measured": {"volume": 1.05, "a": 0.052}, "volume_above_measured_percent": 4.3, "vCPU_hours": 0.083, "longest_run": "Our DFT code, PBE relaxation (2 atoms, 4,394 k-points, 4 steps): 11 s on 4 vCPUs (Intel Xeon)"}, {"method": "PBEsol", "program": "our DFT code", "values": {"volume": 23.95, "a": 3.632}, "minus_measured": {"volume": -0.26, "a": -0.013}, "volume_above_measured_percent": -1.1, "vCPU_hours": 0.074, "longest_run": "Our DFT code, PBEsol relaxation (2 atoms, 2,048 k-points, 7 steps): 9 s on 4 vCPUs (Intel Xeon)"}, {"method": "revPBE", "program": "our DFT code", "values": {"volume": 25.98, "a": 3.731}, "minus_measured": {"volume": 1.77, "a": 0.086}, "volume_above_measured_percent": 7.3, "vCPU_hours": 0.071, "longest_run": "Our DFT code, revPBE relaxation (2 atoms, 2,048 k-points, 7 steps): 13 s on 4 vCPUs (Intel Xeon)"}, {"method": "RPBE", "program": "our DFT code", "values": {"volume": 26.25, "a": 3.744}, "minus_measured": {"volume": 2.04, "a": 0.099}, "volume_above_measured_percent": 8.4, "vCPU_hours": 0.08, "longest_run": "Our DFT code, RPBE relaxation (2 atoms, 2,048 k-points, 7 steps): 13 s on 4 vCPUs (Intel Xeon)"}], "GGAs with dispersion forces": [{"method": "BEEF-vdW", "program": "VASP 6.6.1", "values": {"volume": 25.6, "a": 3.713}, "minus_measured": {"volume": 1.39, "a": 0.068}, "volume_above_measured_percent": 5.7}, {"method": "optB86b-vdW", "program": "VASP 6.6.1", "values": {"volume": 24.38, "a": 3.653}, "minus_measured": {"volume": 0.17, "a": 0.008}, "volume_above_measured_percent": 0.7}, {"method": "optB88-vdW", "program": "VASP 6.6.1", "values": {"volume": 24.74, "a": 3.671}, "minus_measured": {"volume": 0.53, "a": 0.026}, "volume_above_measured_percent": 2.2}, {"method": "PBE+D3", "program": "our DFT code", "values": {"volume": 24.24, "a": 3.646}, "minus_measured": {"volume": 0.03, "a": 0.001}, "volume_above_measured_percent": 0.1, "vCPU_hours": 0.08, "longest_run": "Our DFT code, PBE+D3 single point (4 atoms, 512 k-points, spin-polarised, light settings): 9 s on 4 vCPUs (Intel Xeon)"}, {"method": "rev-vdW-DF2", "program": "VASP 6.6.1", "values": {"volume": 24.46, "a": 3.658}, "minus_measured": {"volume": 0.25, "a": 0.013}, "volume_above_measured_percent": 1.0}, {"method": "revPBE+D3", "program": "our DFT code", "values": {"volume": 24.04, "a": 3.636}, "minus_measured": {"volume": -0.17, "a": -0.009}, "volume_above_measured_percent": -0.7, "vCPU_hours": 0.083, "longest_run": "Our DFT code, revPBE+D3 relaxation (2 atoms, 2,048 k-points, 7 steps): 12 s on 4 vCPUs (Intel Xeon)"}, {"method": "rVV10", "program": "VASP 6.6.1", "values": {"volume": 25.49, "a": 3.708}, "minus_measured": {"volume": 1.28, "a": 0.063}, "volume_above_measured_percent": 5.3}, {"method": "vdW-DF-cx", "program": "VASP 6.6.1", "values": {"volume": 24.04, "a": 3.636}, "minus_measured": {"volume": -0.17, "a": -0.009}, "volume_above_measured_percent": -0.7}, {"method": "vdW-DF2", "program": "VASP 6.6.1", "values": {"volume": 26.94, "a": 3.777}, "minus_measured": {"volume": 2.73, "a": 0.132}, "volume_above_measured_percent": 11.3}, {"method": "vdW-DF3-opt2", "program": "VASP 6.6.1", "values": {"volume": 24.32, "a": 3.65}, "minus_measured": {"volume": 0.11, "a": 0.005}, "volume_above_measured_percent": 0.4}], "meta-GGAs": [{"method": "LAK", "program": "VASP 6.6.1", "values": {"volume": 26.25, "a": 3.745}, "minus_measured": {"volume": 2.04, "a": 0.1}, "volume_above_measured_percent": 8.4}, {"method": "MS2", "program": "VASP 6.6.1", "values": {"volume": 24.15, "a": 3.642}, "minus_measured": {"volume": -0.06, "a": -0.003}, "volume_above_measured_percent": -0.3}, {"method": "OFR2", "program": "VASP 6.6.1", "values": {"volume": 24.08, "a": 3.638}, "minus_measured": {"volume": -0.13, "a": -0.007}, "volume_above_measured_percent": -0.6}, {"method": "revTPSS", "program": "VASP 6.6.1", "values": {"volume": 24.16, "a": 3.642}, "minus_measured": {"volume": -0.05, "a": -0.003}, "volume_above_measured_percent": -0.2}, {"method": "r²SCAN", "program": "our DFT code", "values": {"volume": 24.67, "a": 3.668}, "minus_measured": {"volume": 0.46, "a": 0.023}, "volume_above_measured_percent": 1.9, "vCPU_hours": 0.076, "longest_run": "Our DFT code, r²SCAN relaxation (2 atoms, 4,394 k-points, 5 steps): 10 s on 4 vCPUs (Intel Xeon)"}, {"method": "r²SCAN", "program": "VASP 6.6.1", "values": {"volume": 24.7, "a": 3.669}, "minus_measured": {"volume": 0.49, "a": 0.024}, "volume_above_measured_percent": 2.0}, {"method": "r²SCAN+D3", "program": "our DFT code", "values": {"volume": 24.2, "a": 3.644}, "minus_measured": {"volume": -0.01, "a": -0.001}, "volume_above_measured_percent": 0.0, "vCPU_hours": 0.084, "longest_run": "Our DFT code, r²SCAN+D3 relaxation (2 atoms, 4,394 k-points, 7 steps): 11 s on 4 vCPUs (Intel Xeon)"}, {"method": "r²SCAN+D4", "program": "our DFT code", "values": {"volume": 24.45, "a": 3.657}, "minus_measured": {"volume": 0.24, "a": 0.012}, "volume_above_measured_percent": 1.0, "vCPU_hours": 0.076, "longest_run": "Our DFT code, r²SCAN+D4 single point (4 atoms, 512 k-points, spin-polarised, light settings): 11 s on 4 vCPUs (Intel Xeon)"}, {"method": "r²SCAN+rVV10", "program": "our DFT code", "values": {"volume": 24.26, "a": 3.647}, "minus_measured": {"volume": 0.05, "a": 0.002}, "volume_above_measured_percent": 0.2, "vCPU_hours": 0.074, "longest_run": "Our DFT code, r²SCAN+rVV10 relaxation (2 atoms, 4,394 k-points, 6 steps): 8 s on 4 vCPUs (AMD EPYC)"}, {"method": "SCAN", "program": "VASP 6.6.1", "values": {"volume": 24.17, "a": 3.643}, "minus_measured": {"volume": -0.04, "a": -0.002}, "volume_above_measured_percent": -0.2}], "hybrid functionals": [{"method": "B3LYP", "program": "our DFT code", "values": {"volume": 25.79, "a": 3.723}, "minus_measured": {"volume": 1.58, "a": 0.078}, "volume_above_measured_percent": 6.5, "vCPU_hours": 0.41, "longest_run": "Our DFT code, B3LYP relaxation (2 atoms, 864 k-points, 4 steps): 74 s on 16 vCPUs (AMD EPYC)"}, {"method": "HSE06", "program": "our DFT code", "values": {"volume": 25.13, "a": 3.69}, "minus_measured": {"volume": 0.92, "a": 0.045}, "volume_above_measured_percent": 3.8, "vCPU_hours": 0.41, "longest_run": "Our DFT code, HSE06 relaxation (2 atoms, 864 k-points, 4 steps): 74 s on 16 vCPUs (AMD EPYC)"}, {"method": "HSE06+D3", "program": "our DFT code", "values": {"volume": 23.68, "a": 3.618}, "minus_measured": {"volume": -0.53, "a": -0.027}, "volume_above_measured_percent": -2.2, "vCPU_hours": 0.76, "longest_run": "Our DFT code, HSE06+D3 relaxation (2 atoms, 11×11×11 k-mesh, 4 steps): 2.5 min on 16 vCPUs (AMD EPYC)"}, {"method": "HSEsol", "program": "our DFT code", "values": {"volume": 24.2, "a": 3.644}, "minus_measured": {"volume": -0.01, "a": -0.001}, "volume_above_measured_percent": -0.1, "vCPU_hours": 0.74, "longest_run": "Our DFT code, HSEsol relaxation (2 atoms, 864 k-points, 4 steps): 2.5 min on 16 vCPUs (AMD EPYC)"}, {"method": "PBE0", "program": "our DFT code", "values": {"volume": 25.03, "a": 3.686}, "minus_measured": {"volume": 0.82, "a": 0.041}, "volume_above_measured_percent": 3.4, "vCPU_hours": 0.71, "longest_run": "Our DFT code, PBE0 relaxation (2 atoms, 864 k-points, 4 steps): 2.3 min on 16 vCPUs (Intel Xeon)"}, {"method": "r²SCAN0", "program": "our DFT code", "values": {"volume": 24.67, "a": 3.668}, "minus_measured": {"volume": 0.46, "a": 0.023}, "volume_above_measured_percent": 1.9, "vCPU_hours": 0.36, "longest_run": "Our DFT code, r²SCAN0 relaxation (2 atoms, 864 k-points, 2 steps): 61 s on 16 vCPUs (Intel Xeon)"}, {"method": "r²SCANh", "program": "our DFT code", "values": {"volume": 24.67, "a": 3.668}, "minus_measured": {"volume": 0.46, "a": 0.023}, "volume_above_measured_percent": 1.9, "vCPU_hours": 0.24, "longest_run": "Our DFT code, r²SCANh relaxation (2 atoms, 864 k-points, 2 steps): 34 s on 16 vCPUs (AMD EPYC)"}]}}